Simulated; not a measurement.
{"formula": "HgCl", "space_group": "I4/mmm", "property": "cell", "units": {"volume": "Å³ per atom", "a": "Å", "c": "Å"}, "notes": ["The measured volume is a single paper's, mostly at room temperature, and other papers' can differ from it by 1 or 2%.", "A calculated cell leaves out zero-point and thermal expansion, unless its method names them.", "The starting structure is a measured one from the Crystallography Open Database, with 4 atoms in the primitive cell.", "A method without structure_from relaxed the crystal itself. Its time sums all of its runs on this crystal, with any search of magnetic orders. A method with structure_from starts from that ground state, whose runs its time leaves out, and so does one with relaxed_again_from, which then relaxes the crystal by its own method. Runs on elements and free atoms, which many crystals share, are mostly left out too. Machines differ, so like runs' times can differ severalfold. K-points are counted before symmetry."], "notes_on_several_methods": [{"methods": ["MACE-MPA-0 (a learned potential that was trained on PBE), at its own relaxed structure and not DFT's", "PET-MAD (a learned potential that was trained on r²SCAN), at its own relaxed structure and not DFT's", "PET-OMat (a learned potential that was trained on PBE), at its own relaxed structure and not DFT's", "PET-OMATPES (a learned potential that was trained on r²SCAN), at its own relaxed structure and not DFT's"], "note": "If its parts are held together only weakly, the volume can be far off, since the energy then changes little with the gaps between them and no potential has dispersion."}], "caution": "Some of these results are doubtful; see the notes after them.", "measured": [{"quantity": "volume", "value": 27.35, "conditions": "at an unlisted temperature", "source": "Calos et al., Zeitschrift für Kristallographie 187, 305, 1989; COD 9008395"}, {"quantity": "a", "value": 4.479, "conditions": "at an unlisted temperature", "source": "Calos et al., Zeitschrift für Kristallographie 187, 305, 1989; COD 9008395"}, {"quantity": "c", "value": 10.905, "conditions": "at an unlisted temperature", "source": "Calos et al., Zeitschrift für Kristallographie 187, 305, 1989; COD 9008395"}], "calculated": {"learned potentials": [{"method": "MACE-MPA-0 (a learned potential that was trained on PBE), at its own relaxed structure and not DFT's", "program": "UPET 0.3.1; MACE 0.3.16; ASE 3.30", "calculation": "a look by learned potentials", "values": {"volume": 31.24}, "minus_measured": {"volume": 3.89}, "vCPU_hours": 0.39, "longest_run": "The learned potentials MACE-MPA-0, PET-MAD, PET-OMat and PET-OMATPES, relaxation in each (16 atoms): 48 s on 4 vCPUs (AMD EPYC)", "time_is_shared_with": ["PET-MAD", "PET-OMATPES", "PET-OMat"]}, {"method": "PET-MAD (a learned potential that was trained on r²SCAN), at its own relaxed structure and not DFT's", "program": "UPET 0.3.1; MACE 0.3.16; ASE 3.30", "calculation": "a look by learned potentials", "values": {"volume": 28.28}, "minus_measured": {"volume": 0.93}, "vCPU_hours": 0.39, "longest_run": "The learned potentials MACE-MPA-0, PET-MAD, PET-OMat and PET-OMATPES, relaxation in each (16 atoms): 48 s on 4 vCPUs (AMD EPYC)", "time_is_shared_with": ["PET-OMATPES", "PET-OMat", "MACE-MPA-0"]}, {"method": "PET-OMat (a learned potential that was trained on PBE), at its own relaxed structure and not DFT's", "program": "UPET 0.3.1; MACE 0.3.16; ASE 3.30", "calculation": "a look by learned potentials", "values": {"volume": 31.22}, "minus_measured": {"volume": 3.87}, "vCPU_hours": 0.39, "longest_run": "The learned potentials MACE-MPA-0, PET-MAD, PET-OMat and PET-OMATPES, relaxation in each (16 atoms): 48 s on 4 vCPUs (AMD EPYC)", "time_is_shared_with": ["PET-MAD", "PET-OMATPES", "MACE-MPA-0"]}, {"method": "PET-OMATPES (a learned potential that was trained on r²SCAN), at its own relaxed structure and not DFT's", "program": "UPET 0.3.1; MACE 0.3.16; ASE 3.30", "calculation": "a look by learned potentials", "values": {"volume": 28.26}, "minus_measured": {"volume": 0.91}, "vCPU_hours": 0.39, "longest_run": "The learned potentials MACE-MPA-0, PET-MAD, PET-OMat and PET-OMATPES, relaxation in each (16 atoms): 48 s on 4 vCPUs (AMD EPYC)", "time_is_shared_with": ["PET-MAD", "PET-OMat", "MACE-MPA-0"]}], "the local density approximation": [{"method": "LDA", "program": "our DFT code", "values": {"volume": 24.93, "a": 4.287, "c": 10.853}, "minus_measured": {"volume": -2.42, "a": -0.192, "c": -0.052}, "volume_above_measured_percent": -8.8, "vCPU_hours": 0.043, "longest_run": "Our DFT code, LDA relaxation (4 atoms, 400 k-points, 2 steps): 11 s on 4 vCPUs (Intel Xeon)"}], "GGAs": [{"method": "AM05", "program": "VASP 6.6.1", "values": {"volume": 29.85, "a": 4.679, "c": 10.908}, "minus_measured": {"volume": 2.5, "a": 0.2, "c": 0.003}, "volume_above_measured_percent": 9.2}, {"method": "BLYP", "program": "our DFT code", "caution": "Some of these results are doubtful; see the notes after them.", "values": {"volume": 35.92, "a": 5.065, "c": 11.203}, "minus_measured": {"volume": 8.57, "a": 0.586, "c": 0.298}, "volume_above_measured_percent": 31.4, "vCPU_hours": 0.076, "longest_run": "Our DFT code, BLYP relaxation (4 atoms, 75 k-points, 11 steps): 25 s on 4 vCPUs (Intel Xeon)"}, {"method": "PBE", "program": "VASP 6.6.1", "values": {"volume": 31.55, "a": 4.78, "c": 11.046}, "minus_measured": {"volume": 4.2, "a": 0.301, "c": 0.141}, "volume_above_measured_percent": 15.4}, {"method": "PBE", "program": "our DFT code", "values": {"volume": 31.46, "a": 4.772, "c": 11.051}, "minus_measured": {"volume": 4.11, "a": 0.293, "c": 0.146}, "volume_above_measured_percent": 15.0, "vCPU_hours": 0.066, "longest_run": "Our DFT code, PBE relaxation (4 atoms, 75 k-points, 11 steps): 24 s on 4 vCPUs (Intel Xeon)"}, {"method": "PBEsol", "program": "our DFT code", "values": {"volume": 27.03, "a": 4.447, "c": 10.934}, "minus_measured": {"volume": -0.32, "a": -0.032, "c": 0.029}, "volume_above_measured_percent": -1.2, "vCPU_hours": 0.044, "longest_run": "Our DFT code, PBEsol relaxation (4 atoms, 75 k-points, 10 steps): 16 s on 4 vCPUs (Intel Xeon)"}, {"method": "PBEsol", "program": "VASP 6.6.1", "values": {"volume": 27.09, "a": 4.452, "c": 10.931}, "minus_measured": {"volume": -0.26, "a": -0.027, "c": 0.026}, "volume_above_measured_percent": -1.0}, {"method": "revPBE", "program": "our DFT code", "caution": "Some of these results are doubtful; see the notes after them.", "values": {"volume": 43.29, "a": 5.548, "c": 11.249}, "minus_measured": {"volume": 15.94, "a": 1.069, "c": 0.344}, "volume_above_measured_percent": 58.3, "vCPU_hours": 0.096, "longest_run": "Our DFT code, revPBE relaxation (4 atoms, 75 k-points, 16 steps): 39 s on 4 vCPUs (Intel Xeon)", "notes_on_the_results": {"notes": ["Its relaxation moved far from the starting structure, so its bonding may differ from the real crystal's."]}}, {"method": "RPBE", "program": "our DFT code", "caution": "Some of these results are doubtful; see the notes after them.", "values": {"volume": 44.99, "a": 5.645, "c": 11.294}, "minus_measured": {"volume": 17.64, "a": 1.166, "c": 0.389}, "volume_above_measured_percent": 64.5, "vCPU_hours": 0.083, "longest_run": "Our DFT code, RPBE relaxation (4 atoms, 75 k-points, 16 steps): 38 s on 4 vCPUs (Intel Xeon)", "notes_on_the_results": {"notes": ["Its relaxation moved far from the starting structure, so its bonding may differ from the real crystal's."]}}], "GGAs with dispersion forces": [{"method": "BEEF-vdW", "program": "VASP 6.6.1", "values": {"volume": 33.31, "a": 4.879, "c": 11.194}, "minus_measured": {"volume": 5.96, "a": 0.4, "c": 0.289}, "volume_above_measured_percent": 21.8}, {"method": "optB86b-vdW", "program": "VASP 6.6.1", "values": {"volume": 27.55, "a": 4.472, "c": 11.019}, "minus_measured": {"volume": 0.2, "a": -0.007, "c": 0.114}, "volume_above_measured_percent": 0.7}, {"method": "optB88-vdW", "program": "VASP 6.6.1", "values": {"volume": 28.03, "a": 4.501, "c": 11.071}, "minus_measured": {"volume": 0.68, "a": 0.022, "c": 0.166}, "volume_above_measured_percent": 2.5}, {"method": "PBE+D3", "program": "our DFT code", "values": {"volume": 27.78, "a": 4.492, "c": 11.012}, "minus_measured": {"volume": 0.43, "a": 0.013, "c": 0.107}, "volume_above_measured_percent": 1.6, "vCPU_hours": 0.047, "longest_run": "Our DFT code, PBE+D3 relaxation (4 atoms, 75 k-points, 10 steps): 16 s on 4 vCPUs (Intel Xeon)"}, {"method": "rev-vdW-DF2", "program": "VASP 6.6.1", "values": {"volume": 27.85, "a": 4.496, "c": 11.026}, "minus_measured": {"volume": 0.5, "a": 0.017, "c": 0.121}, "volume_above_measured_percent": 1.9}, {"method": "revPBE+D3", "program": "our DFT code", "values": {"volume": 27.58, "a": 4.474, "c": 11.024}, "minus_measured": {"volume": 0.23, "a": -0.005, "c": 0.119}, "volume_above_measured_percent": 0.9, "vCPU_hours": 0.059, "longest_run": "Our DFT code, revPBE+D3 relaxation (4 atoms, 75 k-points, 10 steps): 20 s on 4 vCPUs (Intel Xeon)"}, {"method": "rVV10", "program": "VASP 6.6.1", "values": {"volume": 27.8, "a": 4.462, "c": 11.172}, "minus_measured": {"volume": 0.45, "a": -0.017, "c": 0.267}, "volume_above_measured_percent": 1.7}, {"method": "vdW-DF-cx", "program": "VASP 6.6.1", "values": {"volume": 27.07, "a": 4.439, "c": 10.987}, "minus_measured": {"volume": -0.28, "a": -0.04, "c": 0.082}, "volume_above_measured_percent": -1.0}, {"method": "vdW-DF2", "program": "VASP 6.6.1", "values": {"volume": 31.2, "a": 4.689, "c": 11.353}, "minus_measured": {"volume": 3.85, "a": 0.21, "c": 0.448}, "volume_above_measured_percent": 14.1}, {"method": "vdW-DF3-opt2", "program": "VASP 6.6.1", "values": {"volume": 27.39, "a": 4.46, "c": 11.015}, "minus_measured": {"volume": 0.04, "a": -0.019, "c": 0.11}, "volume_above_measured_percent": 0.2}], "meta-GGAs": [{"method": "LAK", "program": "VASP 6.6.1", "values": {"volume": 29.4, "a": 4.591, "c": 11.162}, "minus_measured": {"volume": 2.05, "a": 0.112, "c": 0.257}, "volume_above_measured_percent": 7.5}, {"method": "MS2", "program": "VASP 6.6.1", "values": {"volume": 28.36, "a": 4.545, "c": 10.981}, "minus_measured": {"volume": 1.01, "a": 0.066, "c": 0.076}, "volume_above_measured_percent": 3.7}, {"method": "revTPSS", "program": "VASP 6.6.1", "values": {"volume": 28.84, "a": 4.566, "c": 11.068}, "minus_measured": {"volume": 1.49, "a": 0.087, "c": 0.163}, "volume_above_measured_percent": 5.5}, {"method": "r²SCAN", "program": "our DFT code", "values": {"volume": 28.24, "a": 4.526, "c": 11.025}, "minus_measured": {"volume": 0.89, "a": 0.047, "c": 0.12}, "volume_above_measured_percent": 3.3, "vCPU_hours": 0.092, "longest_run": "Our DFT code, r²SCAN relaxation (4 atoms, 400 k-points, 2 steps): 36 s on 4 vCPUs (Intel Xeon)"}, {"method": "r²SCAN", "program": "VASP 6.6.1", "values": {"volume": 28.28, "a": 4.533, "c": 11.009}, "minus_measured": {"volume": 0.93, "a": 0.054, "c": 0.104}, "volume_above_measured_percent": 3.4}, {"method": "r²SCAN", "program": "ABINIT 10.8.3", "values": {"volume": 28.23, "a": 4.518, "c": 11.065}, "minus_measured": {"volume": 0.88, "a": 0.039, "c": 0.16}, "volume_above_measured_percent": 3.2}, {"method": "r²SCAN+D3", "program": "our DFT code", "values": {"volume": 27.21, "a": 4.447, "c": 11.009}, "minus_measured": {"volume": -0.14, "a": -0.032, "c": 0.104}, "volume_above_measured_percent": -0.5, "vCPU_hours": 0.074, "longest_run": "Our DFT code, r²SCAN+D3 relaxation (4 atoms, 75 k-points, 9 steps): 27 s on 4 vCPUs (Intel Xeon)"}, {"method": "r²SCAN+D4", "program": "our DFT code", "values": {"volume": 27.45, "a": 4.465, "c": 11.014}, "minus_measured": {"volume": 0.1, "a": -0.014, "c": 0.109}, "volume_above_measured_percent": 0.4, "vCPU_hours": 0.087, "longest_run": "Our DFT code, r²SCAN+D4 relaxation (4 atoms, 75 k-points, 10 steps): 40 s on 4 vCPUs (Intel Xeon)"}, {"method": "r²SCAN+rVV10", "program": "our DFT code", "values": {"volume": 26.79, "a": 4.411, "c": 11.014}, "minus_measured": {"volume": -0.56, "a": -0.068, "c": 0.109}, "volume_above_measured_percent": -2.0, "vCPU_hours": 0.078, "longest_run": "Our DFT code, r²SCAN+rVV10 relaxation (4 atoms, 75 k-points, 10 steps): 29 s on 4 vCPUs (Intel Xeon)"}, {"method": "r²SCAN-L", "program": "VASP 6.6.1", "values": {"volume": 28.56, "a": 4.534, "c": 11.111}, "minus_measured": {"volume": 1.21, "a": 0.055, "c": 0.206}, "volume_above_measured_percent": 4.4}, {"method": "SCAN", "program": "VASP 6.6.1", "values": {"volume": 28.11, "a": 4.542, "c": 10.899}, "minus_measured": {"volume": 0.76, "a": 0.063, "c": -0.006}, "volume_above_measured_percent": 2.8}], "hybrid functionals": [{"method": "B3LYP", "program": "our DFT code", "caution": "Some of these results are doubtful; see the notes after them.", "values": {"volume": 33.54, "a": 4.908, "c": 11.139}, "minus_measured": {"volume": 6.19, "a": 0.429, "c": 0.234}, "volume_above_measured_percent": 22.6, "vCPU_hours": 1.3, "longest_run": "Our DFT code, B3LYP relaxation (4 atoms, 32 k-points, 7 steps): 4.2 min on 16 vCPUs (Intel Xeon)"}, {"method": "HSE06", "program": "our DFT code", "values": {"volume": 30.74, "a": 4.724, "c": 11.021}, "minus_measured": {"volume": 3.39, "a": 0.245, "c": 0.116}, "volume_above_measured_percent": 12.4, "vCPU_hours": 0.39, "longest_run": "Our DFT code, r²SCAN relaxation (4 atoms, 400 k-points, 2 steps): 36 s on 4 vCPUs (Intel Xeon)"}, {"method": "HSE06", "program": "VASP 6.6.1", "values": {"volume": 31.23, "a": 4.751, "c": 11.066}, "minus_measured": {"volume": 3.88, "a": 0.272, "c": 0.161}, "volume_above_measured_percent": 14.2}, {"method": "HSE06+D3", "program": "our DFT code", "values": {"volume": 27.05, "a": 4.443, "c": 10.96}, "minus_measured": {"volume": -0.3, "a": -0.036, "c": 0.055}, "volume_above_measured_percent": -1.1, "vCPU_hours": 0.44, "longest_run": "Our DFT code, HSE06+D3 relaxation (4 atoms, 75 k-points, 7 steps): 57 s on 16 vCPUs (AMD EPYC)"}, {"method": "HSEsol", "program": "our DFT code", "values": {"volume": 27.43, "a": 4.477, "c": 10.945}, "minus_measured": {"volume": 0.08, "a": -0.002, "c": 0.04}, "volume_above_measured_percent": 0.3, "vCPU_hours": 0.39, "longest_run": "Our DFT code, r²SCAN relaxation (4 atoms, 400 k-points, 2 steps): 36 s on 4 vCPUs (Intel Xeon)"}, {"method": "PBE0", "program": "our DFT code", "values": {"volume": 30.46, "a": 4.701, "c": 11.026}, "minus_measured": {"volume": 3.11, "a": 0.222, "c": 0.121}, "volume_above_measured_percent": 11.4, "vCPU_hours": 0.46, "longest_run": "Our DFT code, PBE0 single point with band energies (4 atoms, 75 k-points, bands at 4 k-points): 47 s on 16 vCPUs (Intel Xeon)"}, {"method": "r²SCAN0", "program": "our DFT code", "values": {"volume": 28.41, "a": 4.544, "c": 11.009}, "minus_measured": {"volume": 1.06, "a": 0.065, "c": 0.104}, "volume_above_measured_percent": 3.9, "vCPU_hours": 0.36, "longest_run": "Our DFT code, r²SCAN relaxation (4 atoms, 400 k-points, 2 steps): 36 s on 4 vCPUs (Intel Xeon)"}, {"method": "r²SCANh", "program": "our DFT code", "values": {"volume": 28.35, "a": 4.536, "c": 11.021}, "minus_measured": {"volume": 1.0, "a": 0.057, "c": 0.116}, "volume_above_measured_percent": 3.7, "vCPU_hours": 0.68, "longest_run": "Our DFT code, r²SCANh relaxation (4 atoms, 32 k-points, 6 steps): 2.0 min on 16 vCPUs (Intel Xeon)"}]}, "without_a_value": [{"methods": ["OFR2 in VASP"], "why": "Our set-up doesn't run it."}], "notes_on_the_results": {"notes_on_several_methods": [{"methods": ["BLYP", "revPBE", "RPBE", "B3LYP"], "note": "Its layers, chains or molecules are all but unbound in this functional, so its volume probably depends on where the relaxation stopped."}]}}